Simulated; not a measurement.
{"formula": "GeS2", "space_group": "P2_1/c", "property": "formation and cohesive energy", "units": {"formation energy": "eV per atom", "cohesive energy": "eV per atom"}, "notes": ["A measured enthalpy of formation is usually for about 298 K, and from the elements in their standard states. It includes zero-point motion and the heat that the compound and its elements take up from 0 K, which a calculated formation energy leaves out.", "The measured volume is a single paper's, mostly at room temperature, and other papers' can differ from it by 1 or 2%.", "The starting structure is a measured one from the Crystallography Open Database, with 48 atoms in the primitive cell.", "A method without structure_from relaxed the crystal itself. Its time sums all of its runs on this crystal, with any search of magnetic orders. A method with structure_from starts from that ground state, whose runs its time leaves out, and so does one with relaxed_again_from, which then relaxes the crystal by its own method. Runs on elements and free atoms, which many crystals share, are mostly left out too. Machines differ, so like runs' times can differ severalfold. K-points are counted before symmetry."], "caution": "Some of these results are doubtful; see the notes after them.", "measured": [{"quantity": "enthalpy of formation", "value": -0.431, "conditions": "at 298 K, by fluorine bomb calorimetry, taken here to be of the form with space group P2_1/c", "source": "Murray and O'Hare, The Journal of Chemical Thermodynamics, 1984"}, {"quantity": "cohesive energy", "value": 3.63, "conditions": "as an enthalpy, which we made from the first enthalpy of formation above and the elements' measured enthalpies of atomisation at 298 K", "source": "for the elements, Cox et al., CODATA Key Values for Thermodynamics, 1989", "remark": "Vibrations, and the free atoms' spin–orbit coupling, usually put such a value below the cohesive energy that is calculated without them, most of all with light or with heavy elements."}], "calculated": {"the local density approximation": [{"method": "LDA", "program": "our DFT code", "notes": ["Its PAW files were made for PBE, and in tests two programs' LDA formation energies typically differed by 0.01 eV per atom, and by 0.02 in oxides."], "values": {"formation energy": -0.316}, "minus_measured": {"formation energy": 0.115}, "volume_above_measured_percent": -6.4, "vCPU_hours": 0.84, "longest_run": "Our DFT code, LDA single point with band energies (48 atoms, 12 k-points, bands at 34 k-points): 34 s on 16 vCPUs (Intel Xeon)"}], "GGAs": [{"method": "BLYP", "program": "our DFT code", "caution": "Some of these results are doubtful; see the notes after them.", "values": {"formation energy": -0.333}, "minus_measured": {"formation energy": 0.098}, "volume_above_measured_percent": 135.4, "vCPU_hours": 2.9, "longest_run": "Our DFT code, BLYP relaxation (48 atoms, 8 k-points, 27 steps): 3.3 min on 16 vCPUs (Intel Xeon)"}, {"method": "PBE", "program": "VASP 6.6.1", "caution": "Some of these results are doubtful; see the notes after them.", "values": {"formation energy": -0.336}, "minus_measured": {"formation energy": 0.095}, "volume_above_measured_percent": 23.3}, {"method": "PBE", "program": "our DFT code", "caution": "Some of these results are doubtful; see the notes after them.", "values": {"formation energy": -0.341}, "minus_measured": {"formation energy": 0.09}, "volume_above_measured_percent": 24.4, "vCPU_hours": 1.2, "longest_run": "Our DFT code, PBE relaxation (48 atoms, 6 k-points, 11 steps): 63 s on 16 vCPUs (Intel Xeon)"}, {"method": "PBEsol", "program": "our DFT code", "values": {"formation energy": -0.334}, "minus_measured": {"formation energy": 0.097}, "volume_above_measured_percent": 4.5, "vCPU_hours": 0.73, "longest_run": "Our DFT code, PBEsol relaxation (48 atoms, 8 k-points, 10 steps): 36 s on 16 vCPUs (AMD EPYC)"}, {"method": "PBEsol", "program": "VASP 6.6.1", "values": {"formation energy": -0.333}, "minus_measured": {"formation energy": 0.098}, "volume_above_measured_percent": 4.2}, {"method": "revPBE", "program": "our DFT code", "caution": "Some of these results are doubtful; see the notes after them.", "values": {"formation energy": -0.336}, "minus_measured": {"formation energy": 0.095}, "volume_above_measured_percent": 58.9, "vCPU_hours": 1.6, "longest_run": "Our DFT code, revPBE relaxation (48 atoms, 8 k-points, 19 steps): 96 s on 16 vCPUs (AMD EPYC)"}, {"method": "RPBE", "program": "our DFT code", "caution": "Some of these results are doubtful; see the notes after them.", "values": {"formation energy": -0.34}, "minus_measured": {"formation energy": 0.091}, "volume_above_measured_percent": 43.6, "vCPU_hours": 1.7, "longest_run": "Our DFT code, RPBE relaxation (48 atoms, 6 k-points, 15 steps): 72 s on 16 vCPUs (Intel Xeon)"}], "GGAs with dispersion forces": [{"method": "BEEF-vdW", "program": "VASP 6.6.1", "values": {"formation energy": -0.345}, "minus_measured": {"formation energy": 0.086}, "volume_above_measured_percent": 13.1}, {"method": "optB86b-vdW", "program": "VASP 6.6.1", "values": {"formation energy": -0.337}, "minus_measured": {"formation energy": 0.094}, "volume_above_measured_percent": -0.4}, {"method": "optB88-vdW", "program": "VASP 6.6.1", "values": {"formation energy": -0.338}, "minus_measured": {"formation energy": 0.093}, "volume_above_measured_percent": 1.1}, {"method": "PBE+D3", "program": "our DFT code", "values": {"formation energy": -0.333}, "minus_measured": {"formation energy": 0.098}, "volume_above_measured_percent": -1.2, "vCPU_hours": 0.83, "longest_run": "Our DFT code, PBE+D3 relaxation (48 atoms, 8 k-points, 8 steps): 30 s on 16 vCPUs (Intel Xeon)"}, {"method": "rev-vdW-DF2", "program": "VASP 6.6.1", "values": {"formation energy": -0.331}, "minus_measured": {"formation energy": 0.1}, "volume_above_measured_percent": 0.3}, {"method": "revPBE+D3", "program": "our DFT code", "values": {"formation energy": -0.337}, "minus_measured": {"formation energy": 0.094}, "volume_above_measured_percent": -5.8, "vCPU_hours": 0.85, "longest_run": "Our DFT code, revPBE+D3 relaxation (48 atoms, 8 k-points, 8 steps): 32 s on 16 vCPUs (Intel Xeon)"}, {"method": "rVV10", "program": "VASP 6.6.1", "values": {"formation energy": -0.309}, "minus_measured": {"formation energy": 0.122}, "volume_above_measured_percent": 0.5}, {"method": "vdW-DF-cx", "program": "VASP 6.6.1", "values": {"formation energy": -0.34}, "minus_measured": {"formation energy": 0.091}, "volume_above_measured_percent": -0.4}, {"method": "vdW-DF2", "program": "VASP 6.6.1", "values": {"formation energy": -0.316}, "minus_measured": {"formation energy": 0.115}, "volume_above_measured_percent": 11.0}, {"method": "vdW-DF3-opt2", "program": "VASP 6.6.1", "values": {"formation energy": -0.327}, "minus_measured": {"formation energy": 0.104}, "volume_above_measured_percent": -1.3}], "meta-GGAs": [{"method": "LAK", "program": "VASP 6.6.1", "values": {"formation energy": -0.41}, "minus_measured": {"formation energy": 0.021}, "volume_above_measured_percent": 6.3}, {"method": "MS2", "program": "VASP 6.6.1", "values": {"formation energy": -0.423}, "minus_measured": {"formation energy": 0.008}, "volume_above_measured_percent": 11.9}, {"method": "OFR2", "program": "VASP 6.6.1", "notes": ["In our tests this functional took one or more elements, which it isn't run on, to energies that seem too low by over 0.1 eV per atom. A compound could do the same."], "values": {"formation energy": -0.356}, "minus_measured": {"formation energy": 0.075}, "volume_above_measured_percent": 5.5}, {"method": "revTPSS", "program": "VASP 6.6.1", "notes": ["In our tests this functional took one or more elements, which it isn't run on, to energies that seem too low by over 0.1 eV per atom. A compound could do the same."], "caution": "Some of these results are doubtful; see the notes after them.", "values": {"formation energy": -0.378}, "minus_measured": {"formation energy": 0.053}, "volume_above_measured_percent": 34.1}, {"method": "r²SCAN", "program": "our DFT code", "values": {"formation energy": -0.402, "cohesive energy": 3.66}, "minus_measured": {"formation energy": 0.029, "cohesive energy": 0.03}, "volume_above_measured_percent": 8.4, "vCPU_hours": 1.3, "longest_run": "Our DFT code, r²SCAN single point with band energies (48 atoms, 8 k-points, bands at 28 k-points): 2.0 min on 16 vCPUs (Intel Xeon)"}, {"method": "r²SCAN", "program": "VASP 6.6.1", "values": {"formation energy": -0.399, "cohesive energy": 3.64}, "minus_measured": {"formation energy": 0.032, "cohesive energy": 0.01}, "volume_above_measured_percent": 8.2}, {"method": "r²SCAN", "program": "ABINIT 10.8.3", "values": {"formation energy": -0.391}, "minus_measured": {"formation energy": 0.04}, "volume_above_measured_percent": 8.8}, {"method": "r²SCAN+D3", "program": "our DFT code", "values": {"formation energy": -0.392}, "minus_measured": {"formation energy": 0.039}, "volume_above_measured_percent": 0.4, "vCPU_hours": 1.0, "longest_run": "Our DFT code, r²SCAN+D3 relaxation (48 atoms, 8 k-points, 8 steps): 45 s on 16 vCPUs (AMD EPYC)"}, {"method": "r²SCAN+D4", "program": "our DFT code", "values": {"formation energy": -0.396}, "minus_measured": {"formation energy": 0.035}, "volume_above_measured_percent": 1.5, "vCPU_hours": 0.66, "H100_GPU_hours": 0.001, "longest_run": "Our DFT code, r²SCAN+D4 single point (48 atoms, 8 k-points, spin-polarised): 56 s on 4 vCPUs (Intel Xeon 6975P-C)"}, {"method": "r²SCAN+rVV10", "program": "our DFT code", "values": {"formation energy": -0.391, "cohesive energy": 3.8}, "minus_measured": {"formation energy": 0.04, "cohesive energy": 0.17}, "volume_above_measured_percent": 0.2, "vCPU_hours": 0.86, "longest_run": "Our DFT code, r²SCAN+rVV10 single point with band energies (48 atoms, 8 k-points, bands at 37 k-points): 73 s on 16 vCPUs (Intel Xeon)"}, {"method": "r²SCAN-L", "program": "VASP 6.6.1", "notes": ["In our tests this functional took one or more elements, which it isn't run on, to energies that seem too low by over 0.1 eV per atom. A compound could do the same."], "values": {"formation energy": -0.383}, "minus_measured": {"formation energy": 0.048}, "volume_above_measured_percent": 7.5}, {"method": "SCAN", "program": "VASP 6.6.1", "values": {"formation energy": -0.383}, "minus_measured": {"formation energy": 0.048}, "volume_above_measured_percent": 6.1}], "hybrid functionals": [{"method": "B3LYP", "program": "our DFT code", "caution": "Some of these results are doubtful; see the notes after them.", "values": {"formation energy": -0.394}, "minus_measured": {"formation energy": 0.037}, "volume_above_measured_percent": 100.1, "vCPU_hours": 11, "longest_run": "Our DFT code, B3LYP relaxation (48 atoms, 4 k-points, 18 steps): 14 min on 32 vCPUs (Intel Xeon)"}, {"method": "HSE06", "program": "our DFT code", "values": {"formation energy": -0.406}, "minus_measured": {"formation energy": 0.025}, "volume_above_measured_percent": 21.2, "vCPU_hours": 3.2, "longest_run": "Our DFT code, HSE06 relaxation (48 atoms, 4 k-points, 10 steps): 2.3 min on 32 vCPUs (AMD EPYC)"}, {"method": "HSE06", "program": "VASP 6.6.1", "values": {"formation energy": -0.397}, "minus_measured": {"formation energy": 0.034}, "volume_above_measured_percent": 17.9}, {"method": "HSE06+D3", "program": "our DFT code", "values": {"formation energy": -0.387}, "minus_measured": {"formation energy": 0.044}, "volume_above_measured_percent": -4.2, "vCPU_hours": 2.6, "longest_run": "Our DFT code, HSE06+D3 relaxation (48 atoms, 6 k-points, 6 steps): 2.4 min on 32 vCPUs (Intel Xeon)"}, {"method": "HSEsol", "program": "our DFT code", "values": {"formation energy": -0.398}, "minus_measured": {"formation energy": 0.033}, "volume_above_measured_percent": 6.8, "vCPU_hours": 12, "longest_run": "Our DFT code, HSEsol relaxation (48 atoms, 4 k-points, 9 steps): 19 min on 32 vCPUs (AMD EPYC)"}, {"method": "PBE0", "program": "our DFT code", "caution": "Some of these results are doubtful; see the notes after them.", "values": {"formation energy": -0.409}, "minus_measured": {"formation energy": 0.022}, "volume_above_measured_percent": 21.3, "vCPU_hours": 4.8, "longest_run": "Our DFT code, PBE0 relaxation (48 atoms, 4 k-points, 11 steps): 4.5 min on 32 vCPUs (Intel Xeon)"}, {"method": "r²SCAN0", "program": "our DFT code", "values": {"formation energy": -0.438}, "minus_measured": {"formation energy": -0.007}, "volume_above_measured_percent": 8.3, "vCPU_hours": 2.9, "longest_run": "Our DFT code, r²SCAN0 relaxation (48 atoms, 4 k-points, 8 steps): 2.1 min on 32 vCPUs (AMD EPYC)"}, {"method": "r²SCANh", "program": "our DFT code", "values": {"formation energy": -0.418}, "minus_measured": {"formation energy": 0.013}, "volume_above_measured_percent": 8.5, "vCPU_hours": 2.6, "longest_run": "Our DFT code, r²SCANh relaxation (48 atoms, 4 k-points, 8 steps): 1.9 min on 32 vCPUs (Intel Xeon)"}]}, "without_a_value": [{"methods": ["AM05 in VASP"], "why": "It ran, and gave no value of this that we count. Its report says: Elemental S couldn't be calculated in AM05, so there is no formation energy."}], "notes_on_the_results": {"notes_on_several_methods": [{"methods": ["BLYP", "PBE", "revPBE", "RPBE", "revTPSS", "B3LYP", "HSE06 in our DFT code", "PBE0"], "note": "Its relaxation moved far from the starting structure, so its bonding may differ from the real crystal's."}, {"methods": ["BLYP", "PBE", "revPBE", "RPBE", "revTPSS", "B3LYP", "HSE06 in our DFT code", "PBE0"], "note": "Its layers, chains or molecules are all but unbound in this functional, so its volume probably depends on where the relaxation stopped."}]}}